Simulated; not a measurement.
{"formula": "La4Ni3O10", "space_group": "Cmce", "property": "cell", "units": {"volume": "Å³ per atom", "a": "Å", "b": "Å", "c": "Å"}, "notes": ["The measured volume is a single paper's, mostly at room temperature, and other papers' can differ from it by 1 or 2%.", "A calculated cell leaves out zero-point and thermal expansion, unless its method names them.", "The starting structure is a measured one from the Crystallography Open Database, with 34 atoms in the primitive cell.", "The ground states with a U are in r²SCAN+U (U = 2.4 eV on Ni) and PBE+U (U = 6.2 eV on Ni).", "Each ground state has the lowest of a few collinear magnetic orders, which needn't be the real crystal's.", "A method without structure_from relaxed the crystal itself. Its time sums all of its runs on this crystal, with any search of magnetic orders. A method with structure_from starts from that ground state, whose runs its time leaves out, and so does one with relaxed_again_from, which then relaxes the crystal by its own method. Runs on elements and free atoms, which many crystals share, are mostly left out too. Machines differ, so like runs' times can differ severalfold. K-points are counted before symmetry."], "notes_on_several_methods": [{"methods": ["PBE", "PBEsol", "revPBE", "BEEF-vdW", "optB86b-vdW", "optB88-vdW", "PBE+D3", "rev-vdW-DF2", "revPBE+D3", "rVV10", "vdW-DF2", "vdW-DF3-opt2", "r²SCAN", "r²SCAN+D3", "r²SCAN+D4", "r²SCAN+rVV10"], "note": "The ground state's runs didn't search the filling of the open d or f shell, so a state of lower energy, perhaps with a gap, may have been missed."}], "measured": [{"quantity": "volume", "value": 12.16, "conditions": "at an unlisted temperature", "source": "Ling et al., Journal of Solid State Chemistry 152, 517, 2000; COD 1521522"}, {"quantity": "a", "value": 5.413, "conditions": "at an unlisted temperature", "source": "Ling et al., Journal of Solid State Chemistry 152, 517, 2000; COD 1521522"}, {"quantity": "b", "value": 27.96, "conditions": "at an unlisted temperature", "source": "Ling et al., Journal of Solid State Chemistry 152, 517, 2000; COD 1521522"}, {"quantity": "c", "value": 5.462, "conditions": "at an unlisted temperature", "source": "Ling et al., Journal of Solid State Chemistry 152, 517, 2000; COD 1521522"}], "calculated": {"the local density approximation": [{"method": "LDA", "program": "our DFT code", "values": {"volume": 11.33, "a": 5.313, "b": 27.234, "c": 5.324}, "minus_measured": {"volume": -0.83, "a": -0.1, "b": -0.726, "c": -0.138}, "volume_above_measured_percent": -6.8, "magnetic_order": "none", "vCPU_hours": 8.7, "longest_run": "Our DFT code, LDA relaxation (34 atoms, 240 k-points, spin-polarised, 5 steps): 7.0 min on 16 vCPUs (Intel Xeon)"}], "GGAs": [{"method": "AM05", "program": "VASP 6.6.1", "values": {"volume": 11.73, "a": 5.362, "b": 27.37, "c": 5.436}, "minus_measured": {"volume": -0.43, "a": -0.051, "b": -0.59, "c": -0.026}, "volume_above_measured_percent": -3.5, "magnetic_order": "none"}, {"method": "BLYP", "program": "our DFT code", "values": {"volume": 12.97, "a": 5.478, "b": 28.674, "c": 5.616}, "minus_measured": {"volume": 0.81, "a": 0.065, "b": 0.714, "c": 0.154}, "volume_above_measured_percent": 6.7, "magnetic_order": "antiferromagnetic", "vCPU_hours": 32, "longest_run": "Our DFT code, BLYP relaxation (68 atoms, 50 k-points, spin-polarised, 13 steps): 5.8 min on 16 vCPUs (AMD EPYC)"}, {"method": "PBE", "program": "our DFT code", "values": {"volume": 12.38, "a": 5.412, "b": 28.109, "c": 5.534}, "minus_measured": {"volume": 0.22, "a": -0.001, "b": 0.149, "c": 0.072}, "volume_above_measured_percent": 1.8, "magnetic_order": "antiferromagnetic", "vCPU_hours": 32, "longest_run": "Our DFT code, PBE relaxation (68 atoms, 135 k-points, spin-polarised, 3 steps): 13 min on 16 vCPUs (AMD EPYC)"}, {"method": "PBEsol", "program": "our DFT code", "values": {"volume": 11.71, "a": 5.356, "b": 27.456, "c": 5.418}, "minus_measured": {"volume": -0.45, "a": -0.057, "b": -0.504, "c": -0.044}, "volume_above_measured_percent": -3.6, "magnetic_order": "antiferromagnetic", "vCPU_hours": 26, "longest_run": "Our DFT code, PBEsol single point (68 atoms, 120 k-points, spin-polarised): 14 min on 16 vCPUs (Intel Xeon)"}, {"method": "revPBE", "program": "our DFT code", "values": {"volume": 12.76}, "minus_measured": {"volume": 0.6}, "volume_above_measured_percent": 5.0, "magnetic_order": "antiferromagnetic", "vCPU_hours": 24, "longest_run": "Our DFT code, revPBE relaxation (68 atoms, 120 k-points, spin-polarised, 11 steps): 26 min on 16 vCPUs (Intel Xeon)", "notes_on_the_results": {"notes": ["Its relaxed structure has space group P-1."]}}, {"method": "RPBE", "program": "our DFT code", "values": {"volume": 12.81, "a": 5.465, "b": 28.475, "c": 5.599}, "minus_measured": {"volume": 0.65, "a": 0.052, "b": 0.515, "c": 0.137}, "volume_above_measured_percent": 5.4, "magnetic_order": "antiferromagnetic", "vCPU_hours": 55, "longest_run": "Our DFT code, RPBE relaxation (68 atoms, 120 k-points, spin-polarised, 12 steps): 38 min on 16 vCPUs (Intel Xeon)"}], "GGAs with dispersion forces": [{"method": "BEEF-vdW", "program": "VASP 6.6.1", "values": {"volume": 12.56, "a": 5.455, "b": 28.1, "c": 5.573}, "minus_measured": {"volume": 0.4, "a": 0.042, "b": 0.14, "c": 0.111}, "volume_above_measured_percent": 3.3, "magnetic_order": "antiferromagnetic, undecided"}, {"method": "optB86b-vdW", "program": "VASP 6.6.1", "values": {"volume": 11.98, "a": 5.389, "b": 27.705, "c": 5.456}, "minus_measured": {"volume": -0.18, "a": -0.024, "b": -0.255, "c": -0.006}, "volume_above_measured_percent": -1.5, "magnetic_order": "antiferromagnetic"}, {"method": "optB88-vdW", "program": "VASP 6.6.1", "values": {"volume": 12.19, "a": 5.412, "b": 27.827, "c": 5.504}, "minus_measured": {"volume": 0.03, "a": -0.001, "b": -0.133, "c": 0.042}, "volume_above_measured_percent": 0.3, "magnetic_order": "antiferromagnetic"}, {"method": "PBE+D3", "program": "our DFT code", "values": {"volume": 12.08, "a": 5.377, "b": 27.843, "c": 5.488}, "minus_measured": {"volume": -0.08, "a": -0.036, "b": -0.117, "c": 0.026}, "volume_above_measured_percent": -0.6, "magnetic_order": "antiferromagnetic", "vCPU_hours": 17, "longest_run": "Our DFT code, PBE+D3 single point (34 atoms, 60 k-points, spin-polarised, light settings): 5.3 min on 16 vCPUs (Intel Xeon)"}, {"method": "rev-vdW-DF2", "program": "VASP 6.6.1", "values": {"volume": 12.02, "a": 5.393, "b": 27.729, "c": 5.467}, "minus_measured": {"volume": -0.14, "a": -0.02, "b": -0.231, "c": 0.005}, "volume_above_measured_percent": -1.1, "magnetic_order": "antiferromagnetic"}, {"method": "revPBE+D3", "program": "our DFT code", "values": {"volume": 12.12, "a": 5.378, "b": 27.865, "c": 5.498}, "minus_measured": {"volume": -0.04, "a": -0.035, "b": -0.095, "c": 0.036}, "volume_above_measured_percent": -0.3, "magnetic_order": "antiferromagnetic", "vCPU_hours": 47, "longest_run": "Our DFT code, revPBE+D3 single point (34 atoms, 243 k-points, spin-polarised): 18 min on 32 vCPUs (Intel Xeon)"}, {"method": "rVV10", "program": "VASP 6.6.1", "values": {"volume": 12.57, "a": 5.457, "b": 28.121, "c": 5.572}, "minus_measured": {"volume": 0.41, "a": 0.044, "b": 0.161, "c": 0.11}, "volume_above_measured_percent": 3.4, "magnetic_order": "antiferromagnetic"}, {"method": "vdW-DF-cx", "program": "VASP 6.6.1", "values": {"volume": 11.8, "a": 5.369, "b": 27.591, "c": 5.419}, "minus_measured": {"volume": -0.36, "a": -0.044, "b": -0.369, "c": -0.043}, "volume_above_measured_percent": -2.9, "magnetic_order": "none"}, {"method": "vdW-DF2", "program": "VASP 6.6.1", "values": {"volume": 13.35, "a": 5.491, "b": 29.404, "c": 5.622}, "minus_measured": {"volume": 1.19, "a": 0.078, "b": 1.444, "c": 0.16}, "volume_above_measured_percent": 9.8, "magnetic_order": "ferrimagnetic"}, {"method": "vdW-DF3-opt2", "program": "VASP 6.6.1", "values": {"volume": 11.96, "a": 5.386, "b": 27.691, "c": 5.453}, "minus_measured": {"volume": -0.2, "a": -0.027, "b": -0.269, "c": -0.009}, "volume_above_measured_percent": -1.6, "magnetic_order": "antiferromagnetic"}], "meta-GGAs": [{"method": "r²SCAN", "program": "our DFT code", "values": {"volume": 12.18, "a": 5.407, "b": 27.871, "c": 5.498}, "minus_measured": {"volume": 0.02, "a": -0.006, "b": -0.089, "c": 0.036}, "volume_above_measured_percent": 0.2, "magnetic_order": "ferromagnetic, undecided", "vCPU_hours": 22, "longest_run": "Our DFT code, r²SCAN relaxation (34 atoms, 100 k-points, spin-polarised, 15 steps): 26 min on 16 vCPUs (AMD EPYC)"}, {"method": "r²SCAN+D3", "program": "our DFT code", "values": {"volume": 12.06, "a": 5.391, "b": 27.774, "c": 5.478}, "minus_measured": {"volume": -0.1, "a": -0.022, "b": -0.186, "c": 0.016}, "volume_above_measured_percent": -0.8, "magnetic_order": "ferromagnetic, undecided", "vCPU_hours": 17, "longest_run": "Our DFT code, r²SCAN+D3 single point (68 atoms, 30 k-points, spin-polarised, light settings): 13 min on 16 vCPUs (Intel Xeon)"}, {"method": "r²SCAN+D4", "program": "our DFT code", "values": {"volume": 12.1, "a": 5.394, "b": 27.8, "c": 5.485}, "minus_measured": {"volume": -0.06, "a": -0.019, "b": -0.16, "c": 0.023}, "volume_above_measured_percent": -0.5, "magnetic_order": "ferromagnetic, undecided", "vCPU_hours": 15, "longest_run": "Our DFT code, r²SCAN+D4 relaxation (34 atoms, 100 k-points, spin-polarised, 15 steps): 19 min on 16 vCPUs (AMD EPYC)"}, {"method": "r²SCAN+rVV10", "program": "our DFT code", "values": {"volume": 12.05, "a": 5.39, "b": 27.774, "c": 5.475}, "minus_measured": {"volume": -0.11, "a": -0.023, "b": -0.186, "c": 0.013}, "volume_above_measured_percent": -0.8, "magnetic_order": "ferromagnetic, undecided", "vCPU_hours": 27, "longest_run": "Our DFT code, r²SCAN+rVV10 relaxation (34 atoms, 100 k-points, spin-polarised, 14 steps): 27 min on 16 vCPUs (AMD EPYC)"}], "functionals with a Hubbard U": [{"method": "PBE+U", "program": "our DFT code", "values": {"volume": 12.8, "a": 5.481, "b": 28.183, "c": 5.632}, "minus_measured": {"volume": 0.64, "a": 0.068, "b": 0.223, "c": 0.17}, "volume_above_measured_percent": 5.2, "magnetic_order": "ferromagnetic, undecided", "vCPU_hours": 9.1, "longest_run": "Our DFT code, PBE+U relaxation (34 atoms, 100 k-points, spin-polarised, 12 steps): 3.8 min on 16 vCPUs (AMD EPYC)"}, {"method": "r²SCAN+U", "program": "our DFT code", "values": {"volume": 12.29, "a": 5.423, "b": 27.914, "c": 5.519}, "minus_measured": {"volume": 0.13, "a": 0.01, "b": -0.046, "c": 0.057}, "volume_above_measured_percent": 1.1, "magnetic_order": "ferromagnetic, undecided", "vCPU_hours": 16, "longest_run": "Our DFT code, r²SCAN+U relaxation (34 atoms, 100 k-points, spin-polarised, 14 steps): 6.3 min on 16 vCPUs (Intel Xeon)"}], "hybrid functionals": [{"method": "B3LYP", "program": "our DFT code", "values": {"volume": 12.66, "a": 5.461, "b": 28.259, "c": 5.579}, "minus_measured": {"volume": 0.5, "a": 0.048, "b": 0.299, "c": 0.117}, "volume_above_measured_percent": 4.2, "magnetic_order": "ferromagnetic", "vCPU_hours": 85, "longest_run": "Our DFT code, B3LYP relaxation (34 atoms, 30 k-points, spin-polarised, 12 steps): 57 min on 32 vCPUs (AMD EPYC)"}, {"method": "HSE06", "program": "our DFT code", "values": {"volume": 12.19, "a": 5.403, "b": 27.854, "c": 5.508}, "minus_measured": {"volume": 0.03, "a": -0.01, "b": -0.106, "c": 0.046}, "volume_above_measured_percent": 0.3, "magnetic_order": "ferromagnetic", "vCPU_hours": 70, "longest_run": "Our DFT code, HSE06 relaxation (34 atoms, 30 k-points, spin-polarised, 8 steps): 41 min on 32 vCPUs (AMD EPYC)"}, {"method": "HSE06+D3", "program": "our DFT code", "values": {"volume": 11.82, "a": 5.353, "b": 27.558, "c": 5.449}, "minus_measured": {"volume": -0.34, "a": -0.06, "b": -0.402, "c": -0.013}, "volume_above_measured_percent": -2.8, "magnetic_order": "ferromagnetic", "vCPU_hours": 72, "longest_run": "Our DFT code, HSE06+D3 relaxation (34 atoms, 30 k-points, spin-polarised, 8 steps): 40 min on 32 vCPUs (AMD EPYC)"}, {"method": "HSEsol", "program": "our DFT code", "values": {"volume": 11.8, "a": 5.35, "b": 27.574, "c": 5.44}, "minus_measured": {"volume": -0.36, "a": -0.063, "b": -0.386, "c": -0.022}, "volume_above_measured_percent": -2.9, "magnetic_order": "ferromagnetic", "vCPU_hours": 65, "longest_run": "Our DFT code, HSEsol relaxation (34 atoms, 30 k-points, spin-polarised, 10 steps): 39 min on 32 vCPUs (AMD EPYC)"}, {"method": "PBE0", "program": "our DFT code", "values": {"volume": 12.19, "a": 5.404, "b": 27.847, "c": 5.507}, "minus_measured": {"volume": 0.03, "a": -0.009, "b": -0.113, "c": 0.045}, "volume_above_measured_percent": 0.2, "magnetic_order": "ferromagnetic", "vCPU_hours": 87, "longest_run": "Our DFT code, PBE0 relaxation (34 atoms, 30 k-points, spin-polarised, 10 steps): 61 min on 32 vCPUs (AMD EPYC)"}, {"method": "r²SCAN0", "program": "our DFT code", "values": {"volume": 12.09, "a": 5.396, "b": 27.802, "c": 5.478}, "minus_measured": {"volume": -0.07, "a": -0.017, "b": -0.158, "c": 0.016}, "volume_above_measured_percent": -0.6, "magnetic_order": "ferromagnetic", "vCPU_hours": 87, "longest_run": "Our DFT code, r²SCAN0 relaxation (34 atoms, 30 k-points, spin-polarised, 11 steps): 76 min on 32 vCPUs (Intel Xeon)"}, {"method": "r²SCANh", "program": "our DFT code", "values": {"volume": 12.14, "a": 5.399, "b": 27.884, "c": 5.483}, "minus_measured": {"volume": -0.02, "a": -0.014, "b": -0.076, "c": 0.021}, "volume_above_measured_percent": -0.2, "magnetic_order": "ferromagnetic", "vCPU_hours": 74, "longest_run": "Our DFT code, r²SCANh relaxation (34 atoms, 30 k-points, spin-polarised, 9 steps): 57 min on 32 vCPUs (Intel Xeon)"}]}, "without_a_value": [{"methods": ["LAK in VASP", "r²SCAN in VASP", "revTPSS in VASP", "MS2 in VASP"], "why": "It gave no result. It was stopped before it finished."}, {"methods": ["SCAN in VASP"], "why": "Our set-up doesn't run it."}, {"methods": ["OFR2 in VASP"], "why": "Our set-up doesn't run it."}]}